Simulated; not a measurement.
{"formula": "BaS", "space_group": "Fm-3m", "property": "cell", "units": {"volume": "Å³ per atom", "a": "Å"}, "notes": ["The measured volume is a single paper's, mostly at room temperature, and other papers' can differ from it by 1 or 2%.", "A calculated cell leaves out zero-point and thermal expansion, unless its method names them.", "The starting structure is a measured one from the Crystallography Open Database, with 2 atoms in the primitive cell.", "A method without structure_from relaxed the crystal itself. Its time sums all of its runs on this crystal, with any search of magnetic orders. A method with structure_from starts from that ground state, whose runs its time leaves out, and so does one with relaxed_again_from, which then relaxes the crystal by its own method. Runs on elements and free atoms, which many crystals share, are mostly left out too. Machines differ, so like runs' times can differ severalfold. K-points are counted before symmetry."], "measured": [{"quantity": "volume", "value": 32.58, "conditions": "at an unlisted temperature", "source": "Wyckoff, Crystal Structures, volume 1, 1963; COD 9008600"}, {"quantity": "a", "value": 6.388, "conditions": "at an unlisted temperature", "source": "Wyckoff, Crystal Structures, volume 1, 1963; COD 9008600"}], "calculated": {"learned potentials": [{"method": "MACE-MPA-0 (a learned potential that was trained on PBE), at its own relaxed structure and not DFT's", "program": "UPET 0.3.1; MACE 0.3.16; ASE 3.30", "calculation": "a look by learned potentials", "values": {"volume": 33.73}, "minus_measured": {"volume": 1.15}, "vCPU_hours": 0.27, "longest_run": "The learned potentials MACE-MPA-0, PET-MAD, PET-OMat and PET-OMATPES, relaxation in each (32 atoms): 1.9 min on 4 vCPUs (AMD EPYC)", "time_is_shared_with": ["PET-MAD", "PET-OMATPES", "PET-OMat"]}, {"method": "PET-MAD (a learned potential that was trained on r²SCAN), at its own relaxed structure and not DFT's", "program": "UPET 0.3.1; MACE 0.3.16; ASE 3.30", "calculation": "a look by learned potentials", "values": {"volume": 33.07}, "minus_measured": {"volume": 0.49}, "vCPU_hours": 0.27, "longest_run": "The learned potentials MACE-MPA-0, PET-MAD, PET-OMat and PET-OMATPES, relaxation in each (32 atoms): 1.9 min on 4 vCPUs (AMD EPYC)", "time_is_shared_with": ["PET-OMATPES", "PET-OMat", "MACE-MPA-0"]}, {"method": "PET-OMat (a learned potential that was trained on PBE), at its own relaxed structure and not DFT's", "program": "UPET 0.3.1; MACE 0.3.16; ASE 3.30", "calculation": "a look by learned potentials", "values": {"volume": 33.64}, "minus_measured": {"volume": 1.06}, "vCPU_hours": 0.27, "longest_run": "The learned potentials MACE-MPA-0, PET-MAD, PET-OMat and PET-OMATPES, relaxation in each (32 atoms): 1.9 min on 4 vCPUs (AMD EPYC)", "time_is_shared_with": ["PET-MAD", "PET-OMATPES", "MACE-MPA-0"]}, {"method": "PET-OMATPES (a learned potential that was trained on r²SCAN), at its own relaxed structure and not DFT's", "program": "UPET 0.3.1; MACE 0.3.16; ASE 3.30", "calculation": "a look by learned potentials", "values": {"volume": 33.07}, "minus_measured": {"volume": 0.49}, "vCPU_hours": 0.27, "longest_run": "The learned potentials MACE-MPA-0, PET-MAD, PET-OMat and PET-OMATPES, relaxation in each (32 atoms): 1.9 min on 4 vCPUs (AMD EPYC)", "time_is_shared_with": ["PET-MAD", "PET-OMat", "MACE-MPA-0"]}], "the local density approximation": [{"method": "LDA", "program": "our DFT code", "values": {"volume": 30.85, "a": 6.273}, "minus_measured": {"volume": -1.73, "a": -0.115}, "volume_above_measured_percent": -5.3, "vCPU_hours": 0.018, "longest_run": "Our DFT code, LDA single point (2 atoms, 9×9×9 k-mesh): 4 s on 4 vCPUs (Intel Xeon)"}], "GGAs": [{"method": "AM05", "program": "VASP 6.6.1", "values": {"volume": 32.24, "a": 6.366}, "minus_measured": {"volume": -0.34, "a": -0.022}, "volume_above_measured_percent": -1.0}, {"method": "BLYP", "program": "our DFT code", "values": {"volume": 34.9, "a": 6.536}, "minus_measured": {"volume": 2.32, "a": 0.148}, "volume_above_measured_percent": 7.1, "vCPU_hours": 0.02, "longest_run": "Our DFT code, BLYP relaxation (2 atoms, 5×5×5 k-mesh, 5 steps): 7 s on 4 vCPUs (Intel Xeon)"}, {"method": "PBE", "program": "VASP 6.6.1", "values": {"volume": 33.26, "a": 6.432}, "minus_measured": {"volume": 0.68, "a": 0.044}, "volume_above_measured_percent": 2.1}, {"method": "PBE", "program": "our DFT code", "values": {"volume": 33.21, "a": 6.429}, "minus_measured": {"volume": 0.63, "a": 0.041}, "volume_above_measured_percent": 1.9, "vCPU_hours": 0.012, "longest_run": "Our DFT code, PBE relaxation (2 atoms, 5×5×5 k-mesh, 4 steps): 3 s on 4 vCPUs (Intel Xeon)"}, {"method": "PBEsol", "program": "our DFT code", "values": {"volume": 31.74, "a": 6.332}, "minus_measured": {"volume": -0.84, "a": -0.056}, "volume_above_measured_percent": -2.6, "vCPU_hours": 0.019, "longest_run": "Our DFT code, PBEsol relaxation (2 atoms, 5×5×5 k-mesh, 5 steps): 6 s on 4 vCPUs (Intel Xeon)"}, {"method": "PBEsol", "program": "VASP 6.6.1", "values": {"volume": 31.74, "a": 6.332}, "minus_measured": {"volume": -0.84, "a": -0.056}, "volume_above_measured_percent": -2.6}, {"method": "revPBE", "program": "our DFT code", "values": {"volume": 34.17, "a": 6.49}, "minus_measured": {"volume": 1.59, "a": 0.102}, "volume_above_measured_percent": 4.9, "vCPU_hours": 0.0089, "longest_run": "Our DFT code, revPBE single point (2 atoms, 5×5×5 k-mesh, spin-polarised): 2 s on 4 vCPUs (Intel Xeon)"}, {"method": "RPBE", "program": "our DFT code", "values": {"volume": 34.53, "a": 6.513}, "minus_measured": {"volume": 1.95, "a": 0.125}, "volume_above_measured_percent": 6.0, "vCPU_hours": 0.017, "longest_run": "Our DFT code, RPBE relaxation (2 atoms, 5×5×5 k-mesh, 4 steps): 5 s on 4 vCPUs (Intel Xeon)"}, {"method": "PBEsol, at 300 K with vibrations, on the crystal relaxed again in that", "program": "Our DFT code; the learned potential PET-OMAD; the learned potential PET-MAD; the learned potential PET-OMat", "relaxed_again_from": "r²SCAN+rVV10", "calculation": "quasi-harmonic phonons", "notes": ["Learned potentials only chose its wavevectors and screened its stability."], "values": {"volume": 32.15}, "details": {"volume": "and 31.75 without them"}, "minus_measured": {"volume": -0.43}, "vCPU_hours": 0.34, "longest_run": "Our DFT code, PBEsol single point (8 atoms, 112 k-points): 26 s on 4 vCPUs (Intel Xeon)"}], "GGAs with dispersion forces": [{"method": "BEEF-vdW", "program": "VASP 6.6.1", "values": {"volume": 33.73, "a": 6.462}, "minus_measured": {"volume": 1.15, "a": 0.074}, "volume_above_measured_percent": 3.5}, {"method": "optB86b-vdW", "program": "VASP 6.6.1", "values": {"volume": 32.25, "a": 6.366}, "minus_measured": {"volume": -0.33, "a": -0.022}, "volume_above_measured_percent": -1.0}, {"method": "optB88-vdW", "program": "VASP 6.6.1", "values": {"volume": 32.64, "a": 6.392}, "minus_measured": {"volume": 0.06, "a": 0.004}, "volume_above_measured_percent": 0.2}, {"method": "PBE+D3", "program": "our DFT code", "values": {"volume": 32.16, "a": 6.36}, "minus_measured": {"volume": -0.42, "a": -0.028}, "volume_above_measured_percent": -1.3, "vCPU_hours": 0.011, "longest_run": "Our DFT code, PBE+D3 relaxation (2 atoms, 5×5×5 k-mesh, 4 steps): 2 s on 4 vCPUs (Intel Xeon)"}, {"method": "rev-vdW-DF2", "program": "VASP 6.6.1", "values": {"volume": 32.4, "a": 6.376}, "minus_measured": {"volume": -0.18, "a": -0.012}, "volume_above_measured_percent": -0.6}, {"method": "revPBE+D3", "program": "our DFT code", "values": {"volume": 32.15, "a": 6.36}, "minus_measured": {"volume": -0.43, "a": -0.028}, "volume_above_measured_percent": -1.3, "vCPU_hours": 0.018, "longest_run": "Our DFT code, revPBE+D3 single point (2 atoms, 5×5×5 k-mesh, spin-polarised): 6 s on 4 vCPUs (Intel Xeon)"}, {"method": "rVV10", "program": "VASP 6.6.1", "values": {"volume": 33.08, "a": 6.42}, "minus_measured": {"volume": 0.5, "a": 0.032}, "volume_above_measured_percent": 1.5}, {"method": "vdW-DF-cx", "program": "VASP 6.6.1", "values": {"volume": 31.9, "a": 6.343}, "minus_measured": {"volume": -0.68, "a": -0.045}, "volume_above_measured_percent": -2.1}, {"method": "vdW-DF2", "program": "VASP 6.6.1", "values": {"volume": 34.94, "a": 6.539}, "minus_measured": {"volume": 2.36, "a": 0.151}, "volume_above_measured_percent": 7.2}, {"method": "vdW-DF3-opt2", "program": "VASP 6.6.1", "values": {"volume": 32.19, "a": 6.362}, "minus_measured": {"volume": -0.39, "a": -0.026}, "volume_above_measured_percent": -1.2}], "meta-GGAs": [{"method": "LAK", "program": "VASP 6.6.1", "values": {"volume": 33.94, "a": 6.476}, "minus_measured": {"volume": 1.36, "a": 0.088}, "volume_above_measured_percent": 4.2}, {"method": "MS2", "program": "VASP 6.6.1", "values": {"volume": 32.83, "a": 6.404}, "minus_measured": {"volume": 0.25, "a": 0.016}, "volume_above_measured_percent": 0.7}, {"method": "revTPSS", "program": "VASP 6.6.1", "values": {"volume": 33.02, "a": 6.417}, "minus_measured": {"volume": 0.44, "a": 0.029}, "volume_above_measured_percent": 1.3}, {"method": "r²SCAN", "program": "our DFT code", "values": {"volume": 33.16, "a": 6.425}, "minus_measured": {"volume": 0.58, "a": 0.037}, "volume_above_measured_percent": 1.8, "vCPU_hours": 0.017, "longest_run": "Our DFT code, r²SCAN single point (2 atoms, 5×5×5 k-mesh, spin-polarised): 4 s on 4 vCPUs (Intel Xeon Platinum 8488C)"}, {"method": "r²SCAN", "program": "VASP 6.6.1", "values": {"volume": 33.18, "a": 6.427}, "minus_measured": {"volume": 0.6, "a": 0.039}, "volume_above_measured_percent": 1.8}, {"method": "r²SCAN", "program": "ABINIT 10.8.3", "values": {"volume": 33.52, "a": 6.448}, "minus_measured": {"volume": 0.94, "a": 0.06}, "volume_above_measured_percent": 2.9}, {"method": "r²SCAN+D3", "program": "our DFT code", "values": {"volume": 32.66, "a": 6.393}, "minus_measured": {"volume": 0.08, "a": 0.005}, "volume_above_measured_percent": 0.2, "vCPU_hours": 0.03, "longest_run": "Our DFT code, r²SCAN+D3 single point (2 atoms, 5×5×5 k-mesh, spin-polarised): 9 s on 4 vCPUs (Intel Xeon)"}, {"method": "r²SCAN+D4", "program": "our DFT code", "values": {"volume": 32.85, "a": 6.406}, "minus_measured": {"volume": 0.27, "a": 0.018}, "volume_above_measured_percent": 0.8, "vCPU_hours": 0.017, "longest_run": "Our DFT code, r²SCAN+D4 single point (2 atoms, 5×5×5 k-mesh, spin-polarised): 6 s on 4 vCPUs (Intel Xeon)"}, {"method": "r²SCAN+rVV10", "program": "our DFT code", "values": {"volume": 32.65, "a": 6.392}, "minus_measured": {"volume": 0.07, "a": 0.004}, "volume_above_measured_percent": 0.2, "vCPU_hours": 0.043, "longest_run": "Our DFT code, r²SCAN+rVV10 single point (2 atoms, 5×5×5 k-mesh, spin-polarised): 13 s on 4 vCPUs (Intel Xeon)"}, {"method": "r²SCAN-L", "program": "VASP 6.6.1", "values": {"volume": 32.72, "a": 6.397}, "minus_measured": {"volume": 0.14, "a": 0.009}, "volume_above_measured_percent": 0.4}, {"method": "SCAN", "program": "VASP 6.6.1", "values": {"volume": 33.02, "a": 6.416}, "minus_measured": {"volume": 0.44, "a": 0.028}, "volume_above_measured_percent": 1.3}, {"method": "r²SCAN+rVV10, at 300 K with vibrations", "program": "Our DFT code; the learned potential PET-OMAD; the learned potential PET-MAD; the learned potential PET-OMat", "structure_from": "r²SCAN+rVV10", "calculation": "quasi-harmonic phonons", "notes": ["Learned potentials only chose its wavevectors and screened its stability."], "values": {"volume": 33.02}, "details": {"volume": "and 32.65 without them"}, "minus_measured": {"volume": 0.44}, "vCPU_hours": 3.8, "longest_run": "Our DFT code, r²SCAN+rVV10 single point (8 atoms, 72 k-points): 5.5 min on 4 vCPUs (Intel Xeon)"}], "hybrid functionals": [{"method": "B3LYP", "program": "our DFT code", "values": {"volume": 34.31, "a": 6.499}, "minus_measured": {"volume": 1.73, "a": 0.111}, "volume_above_measured_percent": 5.3, "vCPU_hours": 0.29, "longest_run": "Our DFT code, B3LYP relaxation (2 atoms, 4×4×4 k-mesh, 4 steps): 36 s on 16 vCPUs (Intel Xeon)"}, {"method": "HSE06", "program": "our DFT code", "values": {"volume": 32.84, "a": 6.405}, "minus_measured": {"volume": 0.26, "a": 0.017}, "volume_above_measured_percent": 0.8, "vCPU_hours": 0.14, "longest_run": "Our DFT code, HSE06 relaxation (2 atoms, 4×4×4 k-mesh, 3 steps): 15 s on 16 vCPUs (Intel Xeon)"}, {"method": "HSE06", "program": "VASP 6.6.1", "values": {"volume": 32.9, "a": 6.409}, "minus_measured": {"volume": 0.32, "a": 0.021}, "volume_above_measured_percent": 1.0}, {"method": "HSE06+D3", "program": "our DFT code", "values": {"volume": 31.43, "a": 6.312}, "minus_measured": {"volume": -1.15, "a": -0.076}, "volume_above_measured_percent": -3.5, "vCPU_hours": 0.2, "longest_run": "Our DFT code, HSE06+D3 relaxation (2 atoms, 4×4×4 k-mesh, 4 steps): 29 s on 16 vCPUs (Intel Xeon)"}, {"method": "HSEsol", "program": "our DFT code", "values": {"volume": 31.94, "a": 6.345}, "minus_measured": {"volume": -0.64, "a": -0.043}, "volume_above_measured_percent": -2.0, "vCPU_hours": 0.24, "longest_run": "Our DFT code, HSEsol relaxation (2 atoms, 4×4×4 k-mesh, 4 steps): 46 s on 16 vCPUs (Intel Xeon)"}, {"method": "PBE0", "program": "our DFT code", "values": {"volume": 32.89, "a": 6.408}, "minus_measured": {"volume": 0.31, "a": 0.02}, "volume_above_measured_percent": 0.9, "vCPU_hours": 0.26, "longest_run": "Our DFT code, PBE0 relaxation (2 atoms, 4×4×4 k-mesh, 4 steps): 31 s on 16 vCPUs (Intel Xeon)"}, {"method": "r²SCAN0", "program": "our DFT code", "values": {"volume": 32.93, "a": 6.41}, "minus_measured": {"volume": 0.35, "a": 0.022}, "volume_above_measured_percent": 1.1, "vCPU_hours": 0.14, "longest_run": "Our DFT code, r²SCAN0 relaxation (2 atoms, 4×4×4 k-mesh, 3 steps): 22 s on 16 vCPUs (Intel Xeon)"}, {"method": "r²SCANh", "program": "our DFT code", "values": {"volume": 33.16, "a": 6.425}, "minus_measured": {"volume": 0.58, "a": 0.037}, "volume_above_measured_percent": 1.8, "vCPU_hours": 0.058, "longest_run": "Our DFT code, r²SCANh single point with band energies (2 atoms, 5×5×5 k-mesh, bands at 2 k-points): 5 s on 16 vCPUs (Intel Xeon)"}], "quantum Monte Carlo and coupled clusters": [{"method": "AFQMC", "program": "Our DFT code; VASP 6.6.1", "structure_from": "r²SCAN+rVV10", "calculation": "AFQMC on the volume", "qualified_as": {"volume": "in a supercell of 8 atoms, carried to the infinite crystal by the RPA"}, "uncertainty_of_the_calculation": {"volume": 0.35}, "notes": ["Our DFT code calculated the energy by auxiliary-field quantum Monte Carlo (AFQMC) at 29.54, 32.65 and 36.08 Å³ per atom, in a supercell of 8 atoms at one k-point, with a basis made from PBEsol's orbitals. VASP carried it to the infinite crystal by the random-phase approximation (RPA) on Hartree–Fock orbitals."], "values": {"volume": 32.46}, "minus_measured": {"volume": -0.12}}]}, "without_a_value": [{"methods": ["OFR2 in VASP"], "why": "Our set-up doesn't run it."}]}